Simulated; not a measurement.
{"formula": "NbB2", "space_group": "P6/mmm", "property": "Sommerfeld coefficient", "units": {"Sommerfeld coefficient": "mJ/(mol K²)"}, "notes": ["A measured coefficient includes the enhancement of the electrons' mass by phonons and by spin fluctuations.", "A value from a ground state's bands leaves out spin–orbit coupling.", "The starting structure is a calculated one from the Materials Project, with 3 atoms in the primitive cell.", "A method without structure_from relaxed the crystal itself. Its time sums all of its runs on this crystal, with any search of magnetic orders. A method with structure_from starts from that ground state, whose runs its time leaves out, and so does one with relaxed_again_from, which then relaxes the crystal by its own method. Runs on elements and free atoms, which many crystals share, are mostly left out too. Machines differ, so like runs' times can differ severalfold. K-points are counted before symmetry."], "measured": [{"quantity": "Sommerfeld coefficient", "value": 2.22, "conditions": "roughly, below 10 K, by relaxation calorimetry, on a polycrystal", "source": "Renosto et al., arXiv:1810.09976, 2018"}], "calculated": {"the local density approximation": [{"method": "LDA's bands alone, averaged over about 0.1 eV", "program": "our DFT code", "values": {"Sommerfeld coefficient": 2.32}, "minus_measured": {"Sommerfeld coefficient": 0.1}, "vCPU_hours": 0.028, "longest_run": "Our DFT code, LDA relaxation (3 atoms, 9,680 k-points, 6 steps): 9 s on 4 vCPUs (AMD EPYC)"}], "GGAs": [{"method": "AM05's bands alone, averaged over about 0.1 eV", "program": "VASP 6.6.1", "values": {"Sommerfeld coefficient": 2.32}, "minus_measured": {"Sommerfeld coefficient": 0.1}}, {"method": "BLYP's bands alone, averaged over about 0.1 eV", "program": "our DFT code", "values": {"Sommerfeld coefficient": 2.71}, "minus_measured": {"Sommerfeld coefficient": 0.49}, "vCPU_hours": 0.023, "longest_run": "Our DFT code, BLYP relaxation (3 atoms, 8,379 k-points, 6 steps): 6 s on 4 vCPUs (AMD EPYC)"}, {"method": "PBE's bands alone, averaged over about 0.1 eV", "program": "VASP 6.6.1", "values": {"Sommerfeld coefficient": 2.47}, "minus_measured": {"Sommerfeld coefficient": 0.25}}, {"method": "PBE's bands alone, averaged over about 0.1 eV", "program": "our DFT code", "values": {"Sommerfeld coefficient": 2.46}, "minus_measured": {"Sommerfeld coefficient": 0.24}, "vCPU_hours": 0.023, "longest_run": "Our DFT code, PBE relaxation (3 atoms, 8,820 k-points, 5 steps): 7 s on 4 vCPUs (AMD EPYC)"}, {"method": "PBEsol's bands alone, averaged over about 0.1 eV", "program": "our DFT code", "values": {"Sommerfeld coefficient": 2.37}, "minus_measured": {"Sommerfeld coefficient": 0.15}, "vCPU_hours": 0.03, "longest_run": "Our DFT code, PBEsol relaxation (3 atoms, 8,820 k-points, 6 steps): 9 s on 4 vCPUs (AMD EPYC)"}, {"method": "PBEsol's bands alone, averaged over about 0.1 eV", "program": "VASP 6.6.1", "values": {"Sommerfeld coefficient": 2.36}, "minus_measured": {"Sommerfeld coefficient": 0.14}}, {"method": "revPBE's bands alone, averaged over about 0.1 eV", "program": "our DFT code", "values": {"Sommerfeld coefficient": 2.49}, "minus_measured": {"Sommerfeld coefficient": 0.27}, "vCPU_hours": 0.023, "longest_run": "Our DFT code, revPBE relaxation (3 atoms, 8,820 k-points, 6 steps): 7 s on 4 vCPUs (AMD EPYC)"}, {"method": "RPBE's bands alone, averaged over about 0.1 eV", "program": "our DFT code", "values": {"Sommerfeld coefficient": 2.51}, "minus_measured": {"Sommerfeld coefficient": 0.29}, "vCPU_hours": 0.023, "longest_run": "Our DFT code, RPBE relaxation (3 atoms, 8,820 k-points, 6 steps): 7 s on 4 vCPUs (AMD EPYC)"}], "GGAs with dispersion forces": [{"method": "BEEF-vdW's bands alone, averaged over about 0.1 eV", "program": "VASP 6.6.1", "values": {"Sommerfeld coefficient": 2.51}, "minus_measured": {"Sommerfeld coefficient": 0.29}}, {"method": "optB86b-vdW's bands alone, averaged over about 0.1 eV", "program": "VASP 6.6.1", "values": {"Sommerfeld coefficient": 2.47}, "minus_measured": {"Sommerfeld coefficient": 0.25}}, {"method": "optB88-vdW's bands alone, averaged over about 0.1 eV", "program": "VASP 6.6.1", "values": {"Sommerfeld coefficient": 2.57}, "minus_measured": {"Sommerfeld coefficient": 0.35}}, {"method": "PBE+D3's bands alone, averaged over about 0.1 eV", "program": "our DFT code", "values": {"Sommerfeld coefficient": 2.37}, "minus_measured": {"Sommerfeld coefficient": 0.15}, "vCPU_hours": 0.03, "longest_run": "Our DFT code, PBE+D3 relaxation (3 atoms, 9,680 k-points, 5 steps): 9 s on 4 vCPUs (AMD EPYC)"}, {"method": "rev-vdW-DF2's bands alone, averaged over about 0.1 eV", "program": "VASP 6.6.1", "values": {"Sommerfeld coefficient": 2.47}, "minus_measured": {"Sommerfeld coefficient": 0.25}}, {"method": "revPBE+D3's bands alone, averaged over about 0.1 eV", "program": "our DFT code", "values": {"Sommerfeld coefficient": 2.32}, "minus_measured": {"Sommerfeld coefficient": 0.1}, "vCPU_hours": 0.026, "longest_run": "Our DFT code, revPBE+D3 relaxation (3 atoms, 9,680 k-points, 6 steps): 7 s on 4 vCPUs (AMD EPYC)"}, {"method": "rVV10's bands alone, averaged over about 0.1 eV", "program": "VASP 6.6.1", "values": {"Sommerfeld coefficient": 2.55}, "minus_measured": {"Sommerfeld coefficient": 0.33}}, {"method": "vdW-DF-cx's bands alone, averaged over about 0.1 eV", "program": "VASP 6.6.1", "values": {"Sommerfeld coefficient": 2.42}, "minus_measured": {"Sommerfeld coefficient": 0.2}}, {"method": "vdW-DF2's bands alone, averaged over about 0.1 eV", "program": "VASP 6.6.1", "values": {"Sommerfeld coefficient": 2.83}, "minus_measured": {"Sommerfeld coefficient": 0.61}}, {"method": "vdW-DF3-opt2's bands alone, averaged over about 0.1 eV", "program": "VASP 6.6.1", "values": {"Sommerfeld coefficient": 2.46}, "minus_measured": {"Sommerfeld coefficient": 0.24}}], "meta-GGAs": [{"method": "LAK's bands alone, averaged over about 0.1 eV", "program": "VASP 6.6.1", "values": {"Sommerfeld coefficient": 2.42}, "minus_measured": {"Sommerfeld coefficient": 0.2}}, {"method": "MS2's bands alone, averaged over about 0.1 eV", "program": "VASP 6.6.1", "values": {"Sommerfeld coefficient": 2.45}, "minus_measured": {"Sommerfeld coefficient": 0.23}}, {"method": "revTPSS's bands alone, averaged over about 0.1 eV", "program": "VASP 6.6.1", "values": {"Sommerfeld coefficient": 2.39}, "minus_measured": {"Sommerfeld coefficient": 0.17}}, {"method": "r²SCAN's bands alone, averaged over about 0.1 eV", "program": "our DFT code", "values": {"Sommerfeld coefficient": 2.33}, "minus_measured": {"Sommerfeld coefficient": 0.11}, "vCPU_hours": 0.033, "longest_run": "Our DFT code, r²SCAN relaxation (3 atoms, 8,820 k-points, 6 steps): 8 s on 4 vCPUs (AMD EPYC)"}, {"method": "r²SCAN's bands alone, averaged over about 0.1 eV", "program": "VASP 6.6.1", "values": {"Sommerfeld coefficient": 2.33}, "minus_measured": {"Sommerfeld coefficient": 0.11}}, {"method": "r²SCAN's bands alone, averaged over about 0.1 eV", "program": "ABINIT 10.8.3", "values": {"Sommerfeld coefficient": 2.32}, "minus_measured": {"Sommerfeld coefficient": 0.1}}, {"method": "r²SCAN+D3's bands alone, averaged over about 0.1 eV", "program": "our DFT code", "values": {"Sommerfeld coefficient": 2.29}, "minus_measured": {"Sommerfeld coefficient": 0.07}, "vCPU_hours": 0.028, "longest_run": "Our DFT code, r²SCAN+D3 relaxation (3 atoms, 8,820 k-points, 5 steps): 7 s on 4 vCPUs (AMD EPYC)"}, {"method": "r²SCAN+D4's bands alone, averaged over about 0.1 eV", "program": "our DFT code", "values": {"Sommerfeld coefficient": 2.3}, "minus_measured": {"Sommerfeld coefficient": 0.08}, "vCPU_hours": 0.039, "longest_run": "Our DFT code, r²SCAN+D4 relaxation (3 atoms, 8,820 k-points, 6 steps): 16 s on 4 vCPUs (Intel Xeon)"}, {"method": "r²SCAN+rVV10's bands alone, averaged over about 0.1 eV", "program": "our DFT code", "values": {"Sommerfeld coefficient": 2.32}, "minus_measured": {"Sommerfeld coefficient": 0.1}, "vCPU_hours": 0.041, "longest_run": "Our DFT code, r²SCAN+rVV10 relaxation (3 atoms, 8,820 k-points, 6 steps): 5 s on 16 vCPUs (AMD EPYC)"}, {"method": "r²SCAN-L's bands alone, averaged over about 0.1 eV", "program": "VASP 6.6.1", "values": {"Sommerfeld coefficient": 2.53}, "minus_measured": {"Sommerfeld coefficient": 0.31}}, {"method": "SCAN's bands alone, averaged over about 0.1 eV", "program": "VASP 6.6.1", "values": {"Sommerfeld coefficient": 2.36}, "minus_measured": {"Sommerfeld coefficient": 0.14}}]}, "without_a_value": [{"methods": ["OFR2 in VASP"], "why": "Our set-up doesn't run it."}]}